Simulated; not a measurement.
{"formula": "BAs", "space_group": "F-43m", "property": "cell", "units": {"volume": "Å³ per atom", "a": "Å"}, "notes": ["The measured volume is a single paper's, mostly at room temperature, and other papers' can differ from it by 1 or 2%.", "A calculated cell leaves out zero-point and thermal expansion, unless its method names them.", "The starting structure is a measured one from the Crystallography Open Database, with 2 atoms in the primitive cell.", "A method without structure_from relaxed the crystal itself. Its time sums all of its runs on this crystal, with any search of magnetic orders. A method with structure_from starts from that ground state, whose runs its time leaves out, and so does one with relaxed_again_from, which then relaxes the crystal by its own method. Runs on elements and free atoms, which many crystals share, are mostly left out too. Machines differ, so like runs' times can differ severalfold. K-points are counted before symmetry."], "measured": [{"quantity": "volume", "value": 13.63, "conditions": "at an unlisted temperature", "source": "Wyckoff, Crystal Structures, volume 1, 1963; COD 9008833"}, {"quantity": "a", "value": 4.777, "conditions": "at an unlisted temperature", "source": "Wyckoff, Crystal Structures, volume 1, 1963; COD 9008833"}], "calculated": {"the local density approximation": [{"method": "LDA", "program": "our DFT code", "values": {"volume": 13.25, "a": 4.732}, "minus_measured": {"volume": -0.38, "a": -0.045}, "volume_above_measured_percent": -2.8, "vCPU_hours": 0.011, "longest_run": "Our DFT code, LDA relaxation (2 atoms, 7×7×7 k-mesh, 4 steps): 5 s on 4 vCPUs (Intel Xeon)"}], "GGAs": [{"method": "AM05", "program": "VASP 6.6.1", "values": {"volume": 13.52, "a": 4.765}, "minus_measured": {"volume": -0.11, "a": -0.012}, "volume_above_measured_percent": -0.8}, {"method": "BLYP", "program": "our DFT code", "values": {"volume": 14.45, "a": 4.871}, "minus_measured": {"volume": 0.82, "a": 0.094}, "volume_above_measured_percent": 6.1, "vCPU_hours": 0.012, "longest_run": "Our DFT code, BLYP relaxation (2 atoms, 7×7×7 k-mesh, 5 steps): 7 s on 4 vCPUs (Intel Xeon)"}, {"method": "PBE", "program": "VASP 6.6.1", "values": {"volume": 13.88, "a": 4.806}, "minus_measured": {"volume": 0.25, "a": 0.029}, "volume_above_measured_percent": 1.8}, {"method": "PBE", "program": "our DFT code", "values": {"volume": 13.9, "a": 4.809}, "minus_measured": {"volume": 0.27, "a": 0.032}, "volume_above_measured_percent": 2.0, "vCPU_hours": 0.0067, "longest_run": "Our DFT code, PBE relaxation (2 atoms, 7×7×7 k-mesh, 4 steps): 2 s on 4 vCPUs (Intel Xeon)"}, {"method": "PBEsol", "program": "our DFT code", "values": {"volume": 13.55, "a": 4.768}, "minus_measured": {"volume": -0.08, "a": -0.009}, "volume_above_measured_percent": -0.6, "vCPU_hours": 0.013, "longest_run": "Our DFT code, PBEsol relaxation (2 atoms, 7×7×7 k-mesh, 4 steps): 5 s on 4 vCPUs (Intel Xeon)"}, {"method": "PBEsol", "program": "VASP 6.6.1", "values": {"volume": 13.54, "a": 4.767}, "minus_measured": {"volume": -0.09, "a": -0.01}, "volume_above_measured_percent": -0.6}, {"method": "revPBE", "program": "our DFT code", "values": {"volume": 14.11, "a": 4.833}, "minus_measured": {"volume": 0.48, "a": 0.056}, "volume_above_measured_percent": 3.6, "vCPU_hours": 0.0078, "longest_run": "Our DFT code, revPBE relaxation (2 atoms, 7×7×7 k-mesh, 5 steps): 2 s on 4 vCPUs (Intel Xeon)"}, {"method": "RPBE", "program": "our DFT code", "values": {"volume": 14.18, "a": 4.841}, "minus_measured": {"volume": 0.55, "a": 0.064}, "volume_above_measured_percent": 4.1, "vCPU_hours": 0.0067, "longest_run": "Our DFT code, RPBE relaxation (2 atoms, 7×7×7 k-mesh, 5 steps): 2 s on 4 vCPUs (Intel Xeon)"}, {"method": "PBEsol, at 300 K with vibrations, on the crystal relaxed again in that", "program": "Our DFT code; the learned potential PET-OMAD; the learned potential PET-MAD; the learned potential PET-OMat", "relaxed_again_from": "r²SCAN", "calculation": "quasi-harmonic phonons", "notes": ["Learned potentials only chose its wavevectors and screened its stability."], "values": {"volume": 13.67}, "details": {"volume": "and 13.55 without them"}, "minus_measured": {"volume": 0.04}, "vCPU_hours": 0.34, "longest_run": "Our DFT code, PBEsol single point (8 atoms, 210 k-points): 24 s on 4 vCPUs (Intel Xeon)"}], "GGAs with dispersion forces": [{"method": "BEEF-vdW", "program": "VASP 6.6.1", "values": {"volume": 14.04, "a": 4.824}, "minus_measured": {"volume": 0.41, "a": 0.047}, "volume_above_measured_percent": 3.0}, {"method": "optB86b-vdW", "program": "VASP 6.6.1", "values": {"volume": 13.77, "a": 4.794}, "minus_measured": {"volume": 0.14, "a": 0.017}, "volume_above_measured_percent": 1.1}, {"method": "optB88-vdW", "program": "VASP 6.6.1", "values": {"volume": 13.93, "a": 4.812}, "minus_measured": {"volume": 0.3, "a": 0.035}, "volume_above_measured_percent": 2.2}, {"method": "PBE+D3", "program": "our DFT code", "values": {"volume": 13.52, "a": 4.764}, "minus_measured": {"volume": -0.11, "a": -0.013}, "volume_above_measured_percent": -0.8, "vCPU_hours": 0.0078, "longest_run": "Our DFT code, PBE+D3 relaxation (2 atoms, 7×7×7 k-mesh, 4 steps): 2 s on 4 vCPUs (Intel Xeon)"}, {"method": "rev-vdW-DF2", "program": "VASP 6.6.1", "values": {"volume": 13.78, "a": 4.795}, "minus_measured": {"volume": 0.15, "a": 0.018}, "volume_above_measured_percent": 1.1}, {"method": "revPBE+D3", "program": "our DFT code", "values": {"volume": 13.33, "a": 4.743}, "minus_measured": {"volume": -0.3, "a": -0.034}, "volume_above_measured_percent": -2.1, "vCPU_hours": 0.01, "longest_run": "Our DFT code, revPBE+D3 relaxation (2 atoms, 7×7×7 k-mesh, 5 steps): 2 s on 4 vCPUs (Intel Xeon)"}, {"method": "rVV10", "program": "VASP 6.6.1", "values": {"volume": 14.14, "a": 4.837}, "minus_measured": {"volume": 0.51, "a": 0.06}, "volume_above_measured_percent": 3.8}, {"method": "vdW-DF-cx", "program": "VASP 6.6.1", "values": {"volume": 13.68, "a": 4.783}, "minus_measured": {"volume": 0.05, "a": 0.006}, "volume_above_measured_percent": 0.4}, {"method": "vdW-DF2", "program": "VASP 6.6.1", "values": {"volume": 14.75, "a": 4.905}, "minus_measured": {"volume": 1.12, "a": 0.128}, "volume_above_measured_percent": 8.2}, {"method": "vdW-DF3-opt2", "program": "VASP 6.6.1", "values": {"volume": 13.73, "a": 4.79}, "minus_measured": {"volume": 0.1, "a": 0.013}, "volume_above_measured_percent": 0.8}], "meta-GGAs": [{"method": "LAK", "program": "VASP 6.6.1", "values": {"volume": 14.05, "a": 4.826}, "minus_measured": {"volume": 0.42, "a": 0.049}, "volume_above_measured_percent": 3.1}, {"method": "MS2", "program": "VASP 6.6.1", "values": {"volume": 13.42, "a": 4.753}, "minus_measured": {"volume": -0.21, "a": -0.024}, "volume_above_measured_percent": -1.5}, {"method": "revTPSS", "program": "VASP 6.6.1", "values": {"volume": 13.57, "a": 4.77}, "minus_measured": {"volume": -0.06, "a": -0.007}, "volume_above_measured_percent": -0.4}, {"method": "r²SCAN", "program": "our DFT code", "values": {"volume": 13.69, "a": 4.784}, "minus_measured": {"volume": 0.06, "a": 0.007}, "volume_above_measured_percent": 0.5, "vCPU_hours": 0.0089, "longest_run": "Our DFT code, r²SCAN single point (2 atoms, 7×7×7 k-mesh, spin-polarised): 2 s on 4 vCPUs (Intel Xeon)"}, {"method": "r²SCAN", "program": "VASP 6.6.1", "values": {"volume": 13.71, "a": 4.786}, "minus_measured": {"volume": 0.08, "a": 0.009}, "volume_above_measured_percent": 0.6}, {"method": "r²SCAN", "program": "ABINIT 10.8.3", "values": {"volume": 13.7, "a": 4.786}, "minus_measured": {"volume": 0.07, "a": 0.009}, "volume_above_measured_percent": 0.5}, {"method": "r²SCAN+D3", "program": "our DFT code", "values": {"volume": 13.51, "a": 4.764}, "minus_measured": {"volume": -0.12, "a": -0.013}, "volume_above_measured_percent": -0.8, "vCPU_hours": 0.01, "longest_run": "Our DFT code, r²SCAN+D3 single point (2 atoms, 7×7×7 k-mesh, spin-polarised): 2 s on 4 vCPUs (Intel Xeon)"}, {"method": "r²SCAN+D4", "program": "our DFT code", "values": {"volume": 13.54, "a": 4.766}, "minus_measured": {"volume": -0.09, "a": -0.011}, "volume_above_measured_percent": -0.7, "vCPU_hours": 0.0078, "longest_run": "Our DFT code, r²SCAN+D4 single point (2 atoms, 7×7×7 k-mesh, spin-polarised): 2 s on 4 vCPUs (Intel Xeon)"}, {"method": "r²SCAN+rVV10", "program": "our DFT code", "values": {"volume": 13.61, "a": 4.775}, "minus_measured": {"volume": -0.02, "a": -0.002}, "volume_above_measured_percent": -0.1, "vCPU_hours": 0.016, "longest_run": "Our DFT code, r²SCAN+rVV10 relaxation (2 atoms, 7×7×7 k-mesh, 4 steps): 4 s on 4 vCPUs (Intel Xeon)"}, {"method": "r²SCAN-L", "program": "VASP 6.6.1", "values": {"volume": 13.83, "a": 4.8}, "minus_measured": {"volume": 0.2, "a": 0.023}, "volume_above_measured_percent": 1.5}, {"method": "SCAN", "program": "VASP 6.6.1", "values": {"volume": 13.61, "a": 4.775}, "minus_measured": {"volume": -0.02, "a": -0.002}, "volume_above_measured_percent": -0.1}, {"method": "r²SCAN, at 300 K with vibrations", "program": "Our DFT code; the learned potential PET-OMAD; the learned potential PET-MAD; the learned potential PET-OMat", "structure_from": "r²SCAN", "calculation": "quasi-harmonic phonons", "notes": ["Learned potentials only chose its wavevectors and screened its stability."], "values": {"volume": 13.82}, "details": {"volume": "and 13.69 without them"}, "minus_measured": {"volume": 0.19}, "vCPU_hours": 0.68, "longest_run": "Our DFT code, r²SCAN single point (8 atoms, 216 k-points): 30 s on 4 vCPUs (Intel Xeon)"}], "hybrid functionals": [{"method": "B3LYP", "program": "our DFT code", "values": {"volume": 14.02, "a": 4.822}, "minus_measured": {"volume": 0.39, "a": 0.045}, "volume_above_measured_percent": 2.9, "vCPU_hours": 0.077, "longest_run": "Our DFT code, B3LYP relaxation (2 atoms, 6×6×6 k-mesh, 4 steps): 11 s on 16 vCPUs (Intel Xeon)"}, {"method": "HSE06", "program": "our DFT code", "values": {"volume": 13.58, "a": 4.772}, "minus_measured": {"volume": -0.05, "a": -0.005}, "volume_above_measured_percent": -0.3, "vCPU_hours": 0.066, "longest_run": "Our DFT code, HSE06 relaxation (2 atoms, 6×6×6 k-mesh, 4 steps): 8 s on 16 vCPUs (Intel Xeon)"}, {"method": "HSE06", "program": "VASP 6.6.1", "values": {"volume": 13.57, "a": 4.771}, "minus_measured": {"volume": -0.06, "a": -0.006}, "volume_above_measured_percent": -0.4}, {"method": "HSE06+D3", "program": "our DFT code", "values": {"volume": 13.18, "a": 4.724}, "minus_measured": {"volume": -0.45, "a": -0.053}, "volume_above_measured_percent": -3.3, "vCPU_hours": 0.089, "longest_run": "Our DFT code, HSE06+D3 relaxation (2 atoms, 6×6×6 k-mesh, 4 steps): 9 s on 16 vCPUs (Intel Xeon)"}, {"method": "HSEsol", "program": "our DFT code", "values": {"volume": 13.37, "a": 4.747}, "minus_measured": {"volume": -0.26, "a": -0.03}, "volume_above_measured_percent": -1.9, "vCPU_hours": 0.072, "longest_run": "Our DFT code, HSEsol relaxation (2 atoms, 6×6×6 k-mesh, 4 steps): 9 s on 16 vCPUs (Intel Xeon)"}, {"method": "PBE0", "program": "our DFT code", "values": {"volume": 13.57, "a": 4.771}, "minus_measured": {"volume": -0.06, "a": -0.006}, "volume_above_measured_percent": -0.4, "vCPU_hours": 0.08, "longest_run": "Our DFT code, PBE0 relaxation (2 atoms, 6×6×6 k-mesh, 4 steps): 9 s on 16 vCPUs (Intel Xeon)"}, {"method": "r²SCAN0", "program": "our DFT code", "values": {"volume": 13.48, "a": 4.76}, "minus_measured": {"volume": -0.15, "a": -0.017}, "volume_above_measured_percent": -1.1, "vCPU_hours": 0.1, "longest_run": "Our DFT code, r²SCAN0 single point with band energies (2 atoms, 8×8×8 k-mesh, bands at 2 k-points): 11 s on 16 vCPUs (Intel Xeon)"}, {"method": "r²SCANh", "program": "our DFT code", "values": {"volume": 13.6, "a": 4.774}, "minus_measured": {"volume": -0.03, "a": -0.003}, "volume_above_measured_percent": -0.2, "vCPU_hours": 0.068, "longest_run": "Our DFT code, r²SCANh relaxation (2 atoms, 6×6×6 k-mesh, 4 steps): 8 s on 16 vCPUs (Intel Xeon)"}], "quantum Monte Carlo and coupled clusters": [{"method": "AFQMC", "program": "Our DFT code; VASP 6.6.1", "structure_from": "r²SCAN", "calculation": "AFQMC on the volume", "qualified_as": {"volume": "in a supercell of 8 atoms, carried to the infinite crystal by the RPA"}, "uncertainty_of_the_calculation": {"volume": 0.15}, "notes": ["Our DFT code calculated the energy by auxiliary-field quantum Monte Carlo (AFQMC) at 12.39, 13.69 and 15.13 Å³ per atom, in a supercell of 8 atoms at one k-point, with a basis made from PBEsol's orbitals. VASP carried it to the infinite crystal by the random-phase approximation (RPA) on Hartree–Fock orbitals.", "Correlation in the outer cores of Al and As is left out here, and in tests with the RPA that omission enlarged three compounds' volumes by 0.7 to 2.5%."], "values": {"volume": 13.64}, "minus_measured": {"volume": 0.01}}]}, "without_a_value": [{"methods": ["OFR2 in VASP"], "why": "Our set-up doesn't run it."}]}